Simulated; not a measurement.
{"formula": "LuCoC2", "space_group": "Amm2", "property": "Sommerfeld coefficient", "units": {"Sommerfeld coefficient": "mJ/(mol K²)"}, "notes": ["A measured coefficient includes the enhancement of the electrons' mass by phonons and by spin fluctuations.", "A value from a ground state's bands leaves out spin–orbit coupling.", "The starting structure is a calculated one from the Materials Project, with 4 atoms in the primitive cell.", "Each ground state has the lowest of a few collinear magnetic orders, which needn't be the real crystal's.", "A method without structure_from relaxed the crystal itself. Its time sums all of its runs on this crystal, with any search of magnetic orders. A method with structure_from starts from that ground state, whose runs its time leaves out, and so does one with relaxed_again_from, which then relaxes the crystal by its own method. Runs on elements and free atoms, which many crystals share, are mostly left out too. Machines differ, so like runs' times can differ severalfold. K-points are counted before symmetry."], "measured": [{"quantity": "Sommerfeld coefficient", "value": 5.9, "conditions": "from 1.7 to 7.7 K, from the heat capacity, on a single crystal", "source": "Steiner et al., arXiv:1802.02061, 2018"}], "calculated": {"the local density approximation": [{"method": "LDA's bands alone, averaged over about 0.1 eV", "program": "our DFT code", "values": {"Sommerfeld coefficient": 3.81}, "minus_measured": {"Sommerfeld coefficient": -2.09}, "magnetic_order": "none", "vCPU_hours": 0.21, "longest_run": "Our DFT code, LDA single point (8 atoms, 384 k-points, spin-polarised, light settings): 24 s on 4 vCPUs (Intel Xeon)"}], "GGAs": [{"method": "AM05's bands alone, averaged over about 0.1 eV", "program": "VASP 6.6.1", "values": {"Sommerfeld coefficient": 3.99}, "minus_measured": {"Sommerfeld coefficient": -1.91}, "magnetic_order": "none"}, {"method": "BLYP's bands alone, averaged over about 0.1 eV", "program": "our DFT code", "values": {"Sommerfeld coefficient": 3.77}, "minus_measured": {"Sommerfeld coefficient": -2.13}, "magnetic_order": "none", "vCPU_hours": 0.19, "longest_run": "Our DFT code, BLYP relaxation (4 atoms, 4,500 k-points, 5 steps): 16 s on 16 vCPUs (AMD EPYC)"}, {"method": "PBE's bands alone, averaged over about 0.1 eV", "program": "our DFT code", "values": {"Sommerfeld coefficient": 3.96}, "minus_measured": {"Sommerfeld coefficient": -1.94}, "magnetic_order": "none", "vCPU_hours": 0.35, "longest_run": "Our DFT code, PBE relaxation (4 atoms, 4,500 k-points, 5 steps): 47 s on 16 vCPUs (Intel Xeon)"}, {"method": "PBEsol's bands alone, averaged over about 0.1 eV", "program": "our DFT code", "values": {"Sommerfeld coefficient": 3.95}, "minus_measured": {"Sommerfeld coefficient": -1.95}, "magnetic_order": "none", "vCPU_hours": 0.19, "longest_run": "Our DFT code, PBEsol relaxation (4 atoms, 4,950 k-points, 5 steps): 14 s on 16 vCPUs (Intel Xeon)"}, {"method": "revPBE's bands alone, averaged over about 0.1 eV", "program": "our DFT code", "values": {"Sommerfeld coefficient": 4.0}, "minus_measured": {"Sommerfeld coefficient": -1.9}, "magnetic_order": "none", "vCPU_hours": 0.19, "longest_run": "Our DFT code, revPBE relaxation (4 atoms, 4,500 k-points, 5 steps): 16 s on 16 vCPUs (Intel Xeon)"}, {"method": "RPBE's bands alone, averaged over about 0.1 eV", "program": "our DFT code", "values": {"Sommerfeld coefficient": 4.02}, "minus_measured": {"Sommerfeld coefficient": -1.88}, "magnetic_order": "none", "vCPU_hours": 0.21, "longest_run": "Our DFT code, RPBE relaxation (4 atoms, 4,500 k-points, 5 steps): 22 s on 16 vCPUs (AMD EPYC)"}], "GGAs with dispersion forces": [{"method": "BEEF-vdW's bands alone, averaged over about 0.1 eV", "program": "VASP 6.6.1", "values": {"Sommerfeld coefficient": 3.78}, "minus_measured": {"Sommerfeld coefficient": -2.12}, "magnetic_order": "none"}, {"method": "optB86b-vdW's bands alone, averaged over about 0.1 eV", "program": "VASP 6.6.1", "values": {"Sommerfeld coefficient": 3.89}, "minus_measured": {"Sommerfeld coefficient": -2.01}, "magnetic_order": "none"}, {"method": "optB88-vdW's bands alone, averaged over about 0.1 eV", "program": "VASP 6.6.1", "values": {"Sommerfeld coefficient": 3.79}, "minus_measured": {"Sommerfeld coefficient": -2.11}, "magnetic_order": "none"}, {"method": "PBE+D3's bands alone, averaged over about 0.1 eV", "program": "our DFT code", "values": {"Sommerfeld coefficient": 3.86}, "minus_measured": {"Sommerfeld coefficient": -2.04}, "magnetic_order": "none", "vCPU_hours": 0.25, "longest_run": "Our DFT code, PBE+D3 relaxation (4 atoms, 4,500 k-points, 5 steps): 26 s on 16 vCPUs (AMD EPYC)"}, {"method": "rev-vdW-DF2's bands alone, averaged over about 0.1 eV", "program": "VASP 6.6.1", "values": {"Sommerfeld coefficient": 3.88}, "minus_measured": {"Sommerfeld coefficient": -2.02}, "magnetic_order": "none"}, {"method": "revPBE+D3's bands alone, averaged over about 0.1 eV", "program": "our DFT code", "values": {"Sommerfeld coefficient": 3.8}, "minus_measured": {"Sommerfeld coefficient": -2.1}, "magnetic_order": "none", "vCPU_hours": 0.17, "longest_run": "Our DFT code, revPBE+D3 single point with band energies (4 atoms, 972 k-points, bands at 726 k-points): 15 s on 4 vCPUs (AMD EPYC)"}, {"method": "rVV10's bands alone, averaged over about 0.1 eV", "program": "VASP 6.6.1", "values": {"Sommerfeld coefficient": 3.89}, "minus_measured": {"Sommerfeld coefficient": -2.01}, "magnetic_order": "none"}, {"method": "vdW-DF-cx's bands alone, averaged over about 0.1 eV", "program": "VASP 6.6.1", "values": {"Sommerfeld coefficient": 3.92}, "minus_measured": {"Sommerfeld coefficient": -1.98}, "magnetic_order": "none"}, {"method": "vdW-DF2's bands alone, averaged over about 0.1 eV", "program": "VASP 6.6.1", "values": {"Sommerfeld coefficient": 3.68}, "minus_measured": {"Sommerfeld coefficient": -2.22}, "magnetic_order": "none"}, {"method": "vdW-DF3-opt2's bands alone, averaged over about 0.1 eV", "program": "VASP 6.6.1", "values": {"Sommerfeld coefficient": 3.88}, "minus_measured": {"Sommerfeld coefficient": -2.02}, "magnetic_order": "none"}], "meta-GGAs": [{"method": "LAK's bands alone, averaged over about 0.1 eV", "program": "VASP 6.6.1", "qualified_as": {"Sommerfeld coefficient": "in its own antiferromagnetic order"}, "values": {"Sommerfeld coefficient": 2.04}, "minus_measured": {"Sommerfeld coefficient": -3.86}, "magnetic_order": "antiferromagnetic"}, {"method": "OFR2's bands alone, averaged over about 0.1 eV", "program": "VASP 6.6.1", "values": {"Sommerfeld coefficient": 3.93}, "minus_measured": {"Sommerfeld coefficient": -1.97}, "magnetic_order": "none"}, {"method": "r²SCAN's bands alone, averaged over about 0.1 eV", "program": "our DFT code", "values": {"Sommerfeld coefficient": 3.56}, "minus_measured": {"Sommerfeld coefficient": -2.34}, "magnetic_order": "none", "vCPU_hours": 0.24, "longest_run": "Our DFT code, r²SCAN single point with band energies (4 atoms, 972 k-points, bands at 726 k-points): 23 s on 4 vCPUs (AMD EPYC)"}, {"method": "r²SCAN's bands alone, averaged over about 0.1 eV", "program": "VASP 6.6.1", "values": {"Sommerfeld coefficient": 3.59}, "minus_measured": {"Sommerfeld coefficient": -2.31}, "magnetic_order": "none"}, {"method": "r²SCAN+D3's bands alone, averaged over about 0.1 eV", "program": "our DFT code", "values": {"Sommerfeld coefficient": 3.53}, "minus_measured": {"Sommerfeld coefficient": -2.37}, "magnetic_order": "none", "vCPU_hours": 0.23, "longest_run": "Our DFT code, r²SCAN+D3 relaxation (4 atoms, 4,500 k-points, 5 steps): 19 s on 16 vCPUs (AMD EPYC)"}, {"method": "r²SCAN+D4's bands alone, averaged over about 0.1 eV", "program": "our DFT code", "values": {"Sommerfeld coefficient": 3.54}, "minus_measured": {"Sommerfeld coefficient": -2.36}, "magnetic_order": "none", "vCPU_hours": 0.21, "longest_run": "Our DFT code, r²SCAN+D4 single point with band energies (4 atoms, 972 k-points, bands at 726 k-points): 16 s on 4 vCPUs (AMD EPYC)"}, {"method": "r²SCAN+rVV10's bands alone, averaged over about 0.1 eV", "program": "our DFT code", "values": {"Sommerfeld coefficient": 3.56}, "minus_measured": {"Sommerfeld coefficient": -2.34}, "magnetic_order": "none", "vCPU_hours": 0.3, "longest_run": "Our DFT code, r²SCAN+rVV10 relaxation (4 atoms, 4,500 k-points, 5 steps): 21 s on 16 vCPUs (AMD EPYC)"}]}, "without_a_value": [{"methods": ["PBE+U in our DFT code"], "why": "Our set-up doesn't run it: PBE+U's Hubbard U and elements' energies were fitted to oxides, and don't hold in an alloy."}, {"methods": ["SCAN in VASP"], "why": "Our set-up doesn't run it."}, {"methods": ["revTPSS in VASP"], "why": "Our set-up doesn't run it."}, {"methods": ["MS2 in VASP"], "why": "It gave no result. The electrons settled in another state when the bands were calculated."}]}